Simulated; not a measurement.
{"formula": "NdFeO3", "space_group": "Pnma", "property": "cell", "units": {"volume": "Å³ per atom", "a": "Å", "b": "Å", "c": "Å"}, "notes": ["The measured volume is a single paper's, mostly at room temperature, and other papers' can differ from it by 1 or 2%.", "A calculated cell leaves out zero-point and thermal expansion, unless its method names them.", "The starting structure is a measured one from the Crystallography Open Database, with 20 atoms in the primitive cell.", "Our PAW files hold the 4f electrons of Nd in the core, as those of a trivalent ion, so its 4f moments and levels are left out unless a method treats that shell by name.", "The ground states with a U are in r²SCAN+U (U = 2.5 eV on Fe) and PBE+U (U = 3.5 eV on Fe).", "Each ground state has the lowest of a few collinear magnetic orders, which needn't be the real crystal's.", "A method without structure_from relaxed the crystal itself. Its time sums all of its runs on this crystal, with any search of magnetic orders. A method with structure_from starts from that ground state, whose runs its time leaves out, and so does one with relaxed_again_from, which then relaxes the crystal by its own method. Runs on elements and free atoms, which many crystals share, are mostly left out too. Machines differ, so like runs' times can differ severalfold. K-points are counted before symmetry."], "measured": [{"quantity": "volume", "value": 11.82, "conditions": "at 293 K", "source": "Streltsov and Ishizawa, Acta Crystallographica B, 1999; COD 2003124"}, {"quantity": "a", "value": 5.589, "conditions": "at 293 K", "source": "Streltsov and Ishizawa, Acta Crystallographica B, 1999; COD 2003124"}, {"quantity": "b", "value": 7.762, "conditions": "at 293 K", "source": "Streltsov and Ishizawa, Acta Crystallographica B, 1999; COD 2003124"}, {"quantity": "c", "value": 5.449, "conditions": "at 293 K", "source": "Streltsov and Ishizawa, Acta Crystallographica B, 1999; COD 2003124"}], "calculated": {"the local density approximation": [{"method": "LDA", "program": "our DFT code", "notes": ["The ground state's runs didn't search the filling of the open d or f shell, so a state of lower energy, perhaps with a gap, may have been missed."], "values": {"volume": 10.55, "a": 5.295, "b": 7.486, "c": 5.324}, "minus_measured": {"volume": -1.27, "a": -0.294, "b": -0.276, "c": -0.125}, "volume_above_measured_percent": -10.7, "magnetic_order": "ferromagnetic", "vCPU_hours": 18, "longest_run": "Our DFT code, LDA relaxation (40 atoms, 96 k-points, spin-polarised, 13 steps): 15 min on 16 vCPUs (AMD EPYC)"}], "GGAs": [{"method": "AM05", "program": "VASP 6.6.1", "values": {"volume": 11.65, "a": 5.627, "b": 7.69, "c": 5.386}, "minus_measured": {"volume": -0.17, "a": 0.038, "b": -0.072, "c": -0.063}, "volume_above_measured_percent": -1.4, "magnetic_order": "antiferromagnetic"}, {"method": "BLYP", "program": "our DFT code", "values": {"volume": 12.57, "a": 5.787, "b": 7.872, "c": 5.519}, "minus_measured": {"volume": 0.75, "a": 0.198, "b": 0.11, "c": 0.07}, "volume_above_measured_percent": 6.3, "magnetic_order": "antiferromagnetic", "vCPU_hours": 7.2, "longest_run": "Our DFT code, BLYP relaxation (20 atoms, 160 k-points, spin-polarised, 8 steps): 3.6 min on 16 vCPUs (AMD EPYC)"}, {"method": "PBE", "program": "VASP 6.6.1", "values": {"volume": 12.11, "a": 5.695, "b": 7.795, "c": 5.455}, "minus_measured": {"volume": 0.29, "a": 0.106, "b": 0.033, "c": 0.006}, "volume_above_measured_percent": 2.5, "magnetic_order": "antiferromagnetic"}, {"method": "PBE", "program": "our DFT code", "values": {"volume": 12.13, "a": 5.699, "b": 7.795, "c": 5.459}, "minus_measured": {"volume": 0.31, "a": 0.11, "b": 0.033, "c": 0.01}, "volume_above_measured_percent": 2.6, "magnetic_order": "antiferromagnetic", "vCPU_hours": 5.1, "longest_run": "Our DFT code, PBE relaxation (20 atoms, 180 k-points, spin-polarised, 14 steps): 3.4 min on 16 vCPUs (Intel Xeon)"}, {"method": "PBEsol", "program": "VASP 6.6.1", "values": {"volume": 11.62, "a": 5.617, "b": 7.686, "c": 5.385}, "minus_measured": {"volume": -0.2, "a": 0.028, "b": -0.076, "c": -0.064}, "volume_above_measured_percent": -1.7, "magnetic_order": "antiferromagnetic"}, {"method": "revPBE", "program": "our DFT code", "values": {"volume": 12.39, "a": 5.74, "b": 7.855, "c": 5.495}, "minus_measured": {"volume": 0.57, "a": 0.151, "b": 0.093, "c": 0.046}, "volume_above_measured_percent": 4.8, "magnetic_order": "antiferromagnetic", "vCPU_hours": 5.4, "longest_run": "Our DFT code, revPBE relaxation (20 atoms, 180 k-points, spin-polarised, 15 steps): 4.7 min on 16 vCPUs (Intel Xeon)"}, {"method": "RPBE", "program": "our DFT code", "values": {"volume": 12.49, "a": 5.755, "b": 7.877, "c": 5.508}, "minus_measured": {"volume": 0.67, "a": 0.166, "b": 0.115, "c": 0.059}, "volume_above_measured_percent": 5.6, "magnetic_order": "antiferromagnetic", "vCPU_hours": 4.4, "longest_run": "Our DFT code, RPBE relaxation (20 atoms, 72 k-points, spin-polarised, 8 steps): 2.3 min on 16 vCPUs (Intel Xeon)"}], "GGAs with dispersion forces": [{"method": "BEEF-vdW", "program": "VASP 6.6.1", "values": {"volume": 12.29, "a": 5.716, "b": 7.837, "c": 5.488}, "minus_measured": {"volume": 0.47, "a": 0.127, "b": 0.075, "c": 0.039}, "volume_above_measured_percent": 4.0, "magnetic_order": "antiferromagnetic"}, {"method": "optB86b-vdW", "program": "VASP 6.6.1", "values": {"volume": 11.85, "a": 5.641, "b": 7.742, "c": 5.426}, "minus_measured": {"volume": 0.03, "a": 0.052, "b": -0.02, "c": -0.023}, "volume_above_measured_percent": 0.3, "magnetic_order": "antiferromagnetic"}, {"method": "optB88-vdW", "program": "VASP 6.6.1", "values": {"volume": 11.99, "a": 5.667, "b": 7.771, "c": 5.446}, "minus_measured": {"volume": 0.17, "a": 0.078, "b": 0.009, "c": -0.003}, "volume_above_measured_percent": 1.5, "magnetic_order": "antiferromagnetic"}, {"method": "PBE+D3", "program": "our DFT code", "values": {"volume": 11.91, "a": 5.658, "b": 7.751, "c": 5.431}, "minus_measured": {"volume": 0.09, "a": 0.069, "b": -0.011, "c": -0.018}, "volume_above_measured_percent": 0.8, "magnetic_order": "antiferromagnetic", "vCPU_hours": 7.8, "longest_run": "Our DFT code, PBE+D3 relaxation (20 atoms, 200 k-points, spin-polarised, 9 steps): 10 min on 16 vCPUs (Intel Xeon)"}, {"method": "rev-vdW-DF2", "program": "VASP 6.6.1", "values": {"volume": 11.87, "a": 5.649, "b": 7.745, "c": 5.427}, "minus_measured": {"volume": 0.05, "a": 0.06, "b": -0.017, "c": -0.022}, "volume_above_measured_percent": 0.5, "magnetic_order": "antiferromagnetic"}, {"method": "revPBE+D3", "program": "our DFT code", "values": {"volume": 11.96, "a": 5.661, "b": 7.768, "c": 5.44}, "minus_measured": {"volume": 0.14, "a": 0.072, "b": 0.006, "c": -0.009}, "volume_above_measured_percent": 1.2, "magnetic_order": "antiferromagnetic", "vCPU_hours": 6.7, "longest_run": "Our DFT code, revPBE+D3 relaxation (20 atoms, 180 k-points, spin-polarised, 10 steps): 4.6 min on 16 vCPUs (AMD EPYC)"}, {"method": "rVV10", "program": "VASP 6.6.1", "values": {"volume": 12.26, "a": 5.716, "b": 7.821, "c": 5.486}, "minus_measured": {"volume": 0.44, "a": 0.127, "b": 0.059, "c": 0.037}, "volume_above_measured_percent": 3.7, "magnetic_order": "antiferromagnetic"}, {"method": "vdW-DF-cx", "program": "VASP 6.6.1", "values": {"volume": 11.72, "a": 5.619, "b": 7.715, "c": 5.407}, "minus_measured": {"volume": -0.1, "a": 0.03, "b": -0.047, "c": -0.042}, "volume_above_measured_percent": -0.8, "magnetic_order": "antiferromagnetic"}, {"method": "vdW-DF2", "program": "VASP 6.6.1", "values": {"volume": 12.81, "a": 5.809, "b": 7.93, "c": 5.561}, "minus_measured": {"volume": 0.99, "a": 0.22, "b": 0.168, "c": 0.112}, "volume_above_measured_percent": 8.4, "magnetic_order": "antiferromagnetic"}, {"method": "vdW-DF3-opt2", "program": "VASP 6.6.1", "values": {"volume": 11.81, "a": 5.639, "b": 7.732, "c": 5.42}, "minus_measured": {"volume": -0.01, "a": 0.05, "b": -0.03, "c": -0.029}, "volume_above_measured_percent": 0.0, "magnetic_order": "antiferromagnetic"}], "meta-GGAs": [{"method": "LAK", "program": "VASP 6.6.1", "values": {"volume": 12.2, "a": 5.664, "b": 7.848, "c": 5.489}, "minus_measured": {"volume": 0.38, "a": 0.075, "b": 0.086, "c": 0.04}, "volume_above_measured_percent": 3.2, "magnetic_order": "antiferromagnetic"}, {"method": "revTPSS", "program": "VASP 6.6.1", "values": {"volume": 11.85, "a": 5.622, "b": 7.757, "c": 5.434}, "minus_measured": {"volume": 0.03, "a": 0.033, "b": -0.005, "c": -0.015}, "volume_above_measured_percent": 0.3, "magnetic_order": "antiferromagnetic"}, {"method": "r²SCAN", "program": "our DFT code", "values": {"volume": 11.87, "a": 5.616, "b": 7.763, "c": 5.445}, "minus_measured": {"volume": 0.05, "a": 0.027, "b": 0.001, "c": -0.004}, "volume_above_measured_percent": 0.4, "magnetic_order": "antiferromagnetic", "vCPU_hours": 2.7, "longest_run": "Our DFT code, r²SCAN single point (40 atoms, 48 k-points, spin-polarised, light settings): 75 s on 16 vCPUs (Intel Xeon)"}, {"method": "r²SCAN", "program": "VASP 6.6.1", "values": {"volume": 11.85, "a": 5.61, "b": 7.761, "c": 5.443}, "minus_measured": {"volume": 0.03, "a": 0.021, "b": -0.001, "c": -0.006}, "volume_above_measured_percent": 0.3, "magnetic_order": "antiferromagnetic"}, {"method": "r²SCAN+D3", "program": "our DFT code", "values": {"volume": 11.77, "a": 5.597, "b": 7.744, "c": 5.433}, "minus_measured": {"volume": -0.05, "a": 0.008, "b": -0.018, "c": -0.016}, "volume_above_measured_percent": -0.4, "magnetic_order": "antiferromagnetic", "vCPU_hours": 3.3, "longest_run": "Our DFT code, r²SCAN+D3 relaxation (20 atoms, 180 k-points, spin-polarised, 6 steps): 76 s on 16 vCPUs (Intel Xeon)"}, {"method": "r²SCAN+D4", "program": "our DFT code", "values": {"volume": 11.79, "a": 5.601, "b": 7.748, "c": 5.436}, "minus_measured": {"volume": -0.03, "a": 0.012, "b": -0.014, "c": -0.013}, "volume_above_measured_percent": -0.2, "magnetic_order": "antiferromagnetic", "vCPU_hours": 2.9, "longest_run": "Our DFT code, r²SCAN+D4 single point (40 atoms, 45 k-points, spin-polarised, light settings): 69 s on 16 vCPUs (Intel Xeon)"}, {"method": "r²SCAN+rVV10", "program": "our DFT code", "values": {"volume": 11.76, "a": 5.591, "b": 7.742, "c": 5.433}, "minus_measured": {"volume": -0.06, "a": 0.002, "b": -0.02, "c": -0.016}, "volume_above_measured_percent": -0.5, "magnetic_order": "antiferromagnetic", "vCPU_hours": 2.9, "longest_run": "Our DFT code, r²SCAN+rVV10 single point (20 atoms, 392 k-points, spin-polarised): 58 s on 16 vCPUs (Intel Xeon)"}], "functionals with a Hubbard U": [{"method": "PBE+U", "program": "our DFT code", "values": {"volume": 12.27, "a": 5.696, "b": 7.847, "c": 5.489}, "minus_measured": {"volume": 0.45, "a": 0.107, "b": 0.085, "c": 0.04}, "volume_above_measured_percent": 3.8, "magnetic_order": "antiferromagnetic", "vCPU_hours": 3.8, "longest_run": "Our DFT code, PBE+U relaxation (20 atoms, 180 k-points, spin-polarised, 14 steps): 3.9 min on 16 vCPUs (AMD EPYC)"}, {"method": "r²SCAN+U", "program": "our DFT code", "values": {"volume": 11.94, "a": 5.62, "b": 7.786, "c": 5.458}, "minus_measured": {"volume": 0.12, "a": 0.031, "b": 0.024, "c": 0.009}, "volume_above_measured_percent": 1.0, "magnetic_order": "antiferromagnetic", "vCPU_hours": 0.93, "longest_run": "Our DFT code, r²SCAN+U single point (20 atoms, 180 k-points, spin-polarised): 1.7 min on 4 vCPUs (Intel Xeon Platinum 8259CL)"}], "hybrid functionals": [{"method": "B3LYP", "program": "our DFT code", "values": {"volume": 12.22, "a": 5.688, "b": 7.83, "c": 5.487}, "minus_measured": {"volume": 0.4, "a": 0.099, "b": 0.068, "c": 0.038}, "volume_above_measured_percent": 3.4, "magnetic_order": "antiferromagnetic", "vCPU_hours": 11, "longest_run": "Our DFT code, B3LYP relaxation (20 atoms, 24 k-points, spin-polarised, 6 steps): 11 min on 16 vCPUs (Intel Xeon)"}, {"method": "HSE06", "program": "our DFT code", "values": {"volume": 11.85, "a": 5.615, "b": 7.762, "c": 5.438}, "minus_measured": {"volume": 0.03, "a": 0.026, "b": 0.0, "c": -0.011}, "volume_above_measured_percent": 0.3, "magnetic_order": "antiferromagnetic", "vCPU_hours": 11, "longest_run": "Our DFT code, HSE06 relaxation (20 atoms, 24 k-points, spin-polarised, 5 steps): 7.8 min on 16 vCPUs (AMD EPYC)"}, {"method": "HSE06+D3", "program": "our DFT code", "values": {"volume": 11.6, "a": 5.569, "b": 7.706, "c": 5.407}, "minus_measured": {"volume": -0.22, "a": -0.02, "b": -0.056, "c": -0.042}, "volume_above_measured_percent": -1.9, "magnetic_order": "antiferromagnetic", "vCPU_hours": 13, "longest_run": "Our DFT code, HSE06+D3 relaxation (20 atoms, 24 k-points, spin-polarised, 6 steps): 14 min on 16 vCPUs (Intel Xeon)"}, {"method": "HSEsol", "program": "our DFT code", "values": {"volume": 11.55, "a": 5.564, "b": 7.69, "c": 5.398}, "minus_measured": {"volume": -0.27, "a": -0.025, "b": -0.072, "c": -0.051}, "volume_above_measured_percent": -2.3, "magnetic_order": "antiferromagnetic", "vCPU_hours": 12, "longest_run": "Our DFT code, HSEsol relaxation (20 atoms, 24 k-points, spin-polarised, 6 steps): 9.0 min on 16 vCPUs (Intel Xeon)"}, {"method": "PBE0", "program": "our DFT code", "values": {"volume": 11.85, "a": 5.613, "b": 7.762, "c": 5.439}, "minus_measured": {"volume": 0.03, "a": 0.024, "b": 0.0, "c": -0.01}, "volume_above_measured_percent": 0.2, "magnetic_order": "antiferromagnetic", "vCPU_hours": 10, "longest_run": "Our DFT code, PBE0 relaxation (20 atoms, 24 k-points, spin-polarised, 5 steps): 8.6 min on 16 vCPUs (AMD EPYC)"}, {"method": "r²SCAN0", "program": "our DFT code", "values": {"volume": 11.72, "a": 5.577, "b": 7.738, "c": 5.432}, "minus_measured": {"volume": -0.1, "a": -0.012, "b": -0.024, "c": -0.017}, "volume_above_measured_percent": -0.8, "magnetic_order": "antiferromagnetic", "vCPU_hours": 14, "longest_run": "Our DFT code, r²SCAN0 relaxation (20 atoms, 24 k-points, spin-polarised, 7 steps): 13 min on 16 vCPUs (Intel Xeon)"}, {"method": "r²SCANh", "program": "our DFT code", "values": {"volume": 11.82, "a": 5.603, "b": 7.752, "c": 5.44}, "minus_measured": {"volume": 0.0, "a": 0.014, "b": -0.01, "c": -0.009}, "volume_above_measured_percent": 0.0, "magnetic_order": "antiferromagnetic", "vCPU_hours": 9.0, "longest_run": "Our DFT code, r²SCANh relaxation (20 atoms, 24 k-points, spin-polarised, 5 steps): 5.2 min on 16 vCPUs (AMD EPYC)"}]}, "without_a_value": [{"methods": ["r²SCAN in ABINIT"], "why": "Our set-up doesn't run it."}, {"methods": ["SCAN in VASP"], "why": "Our set-up doesn't run it."}, {"methods": ["r²SCAN-L in VASP"], "why": "Our set-up doesn't run it."}, {"methods": ["OFR2 in VASP"], "why": "Our set-up doesn't run it."}]}